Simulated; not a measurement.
{"formula": "Li2EuGeS4", "space_group": "I-42m", "property": "cell", "units": {"volume": "Å³ per atom", "a": "Å", "c": "Å"}, "notes": ["The measured volume is a single paper's, mostly at room temperature, and other papers' can differ from it by 1 or 2%.", "A calculated cell leaves out zero-point and thermal expansion, unless its method names them.", "The starting structure is a measured one from the Crystallography Open Database, with 8 atoms in the primitive cell.", "Each ground state has the lowest of a few collinear magnetic orders, which needn't be the real crystal's.", "A method without structure_from relaxed the crystal itself. Its time sums all of its runs on this crystal, with any search of magnetic orders. A method with structure_from starts from that ground state, whose runs its time leaves out, and so does one with relaxed_again_from, which then relaxes the crystal by its own method. Runs on elements and free atoms, which many crystals share, are mostly left out too. Machines differ, so like runs' times can differ severalfold. K-points are counted before symmetry."], "notes_on_several_methods": [{"methods": ["LDA", "AM05", "PBE in VASP 6.6.1", "PBEsol", "optB86b-vdW", "optB88-vdW", "rev-vdW-DF2", "rVV10", "vdW-DF-cx", "vdW-DF2", "vdW-DF3-opt2"], "note": "The ground state's runs didn't search the filling of the open d or f shell, so a state of lower energy, perhaps with a gap, may have been missed."}, {"methods": ["r²SCAN", "r²SCAN+D3", "r²SCAN+D4", "r²SCAN+rVV10"], "note": "r²SCAN can make the volume of a compound of divalent Eu 5% too small. It also binds trivalent Eu too weakly, by about 0.6 eV for each Eu atom beyond its usual error, in our test against measurement."}], "measured": [{"quantity": "volume", "value": 20.61, "conditions": "at an unlisted temperature", "source": "Aitken et al., Chemistry of Materials, 2001; COD 4000111"}, {"quantity": "a", "value": 6.545, "conditions": "at an unlisted temperature", "source": "Aitken et al., Chemistry of Materials, 2001; COD 4000111"}, {"quantity": "c", "value": 7.696, "conditions": "at an unlisted temperature", "source": "Aitken et al., Chemistry of Materials, 2001; COD 4000111"}], "calculated": {"the local density approximation": [{"method": "LDA", "program": "our DFT code", "values": {"volume": 18.88, "a": 6.41, "c": 7.354}, "minus_measured": {"volume": -1.73, "a": -0.135, "c": -0.342}, "volume_above_measured_percent": -8.4, "magnetic_order": "antiferromagnetic, undecided", "vCPU_hours": 1.7, "longest_run": "Our DFT code, LDA single point with band energies (32 atoms, 144 k-points, bands at 63 k-points, spin-polarised): 3.0 min on 16 vCPUs (Intel Xeon)", "notes_on_the_results": {"notes": ["The least direct gap is 0.08 eV. That is in the zone of the magnetic cell, which is 4 times as large as the crystal's primitive cell and folds its bands. But LDA puts europium's filled 4f states too high, so the real gap may be much wider."]}}], "GGAs": [{"method": "AM05", "program": "VASP 6.6.1", "values": {"volume": 19.96, "a": 6.515, "c": 7.523}, "minus_measured": {"volume": -0.65, "a": -0.03, "c": -0.173}, "volume_above_measured_percent": -3.2, "magnetic_order": "ferromagnetic, undecided"}, {"method": "BLYP", "program": "our DFT code", "values": {"volume": 22.13, "a": 6.593, "c": 8.147}, "minus_measured": {"volume": 1.52, "a": 0.048, "c": 0.451}, "volume_above_measured_percent": 7.4, "magnetic_order": "antiferromagnetic, undecided", "vCPU_hours": 0.39, "longest_run": "Our DFT code, BLYP single point with band energies (16 atoms, 108 k-points, bands at 121 k-points, spin-polarised): 24 s on 16 vCPUs (AMD EPYC)"}, {"method": "PBE", "program": "VASP 6.6.1", "values": {"volume": 20.79, "a": 6.557, "c": 7.737}, "minus_measured": {"volume": 0.18, "a": 0.012, "c": 0.041}, "volume_above_measured_percent": 0.9, "magnetic_order": "ferromagnetic, undecided"}, {"method": "PBE", "program": "our DFT code", "values": {"volume": 20.78, "a": 6.554, "c": 7.741}, "minus_measured": {"volume": 0.17, "a": 0.009, "c": 0.045}, "volume_above_measured_percent": 0.9, "magnetic_order": "antiferromagnetic, undecided", "vCPU_hours": 0.87, "longest_run": "Our DFT code, PBE single point with band energies (16 atoms, 256 k-points, bands at 134 k-points, spin-polarised): 73 s on 16 vCPUs (Intel Xeon)", "notes_on_the_results": {"notes": ["The least direct gap is 0.19 eV. That is in the zone of the magnetic cell, which is twice as large as the crystal's primitive cell and folds its bands. But PBE puts europium's filled 4f states too high, so the real gap may be much wider."]}}, {"method": "PBEsol", "program": "our DFT code", "notes": ["PBEsol puts Eu's filled 4f levels too high, which narrows the gap of a compound of divalent Eu or closes it, and its volume can be 10% too small."], "values": {"volume": 19.66, "a": 6.491, "c": 7.467}, "minus_measured": {"volume": -0.95, "a": -0.054, "c": -0.229}, "volume_above_measured_percent": -4.6, "magnetic_order": "antiferromagnetic, undecided", "vCPU_hours": 0.96, "longest_run": "Our DFT code, PBEsol single point with band energies (32 atoms, 144 k-points, bands at 59 k-points, spin-polarised): 65 s on 16 vCPUs (AMD EPYC)", "notes_on_the_results": {"notes": ["The least direct gap is 0.11 eV. That is in the zone of the magnetic cell, which is 4 times as large as the crystal's primitive cell and folds its bands. But PBEsol puts europium's filled 4f states too high, so the real gap may be much wider."]}}, {"method": "PBEsol", "program": "VASP 6.6.1", "values": {"volume": 19.64, "a": 6.491, "c": 7.46}, "minus_measured": {"volume": -0.97, "a": -0.054, "c": -0.236}, "volume_above_measured_percent": -4.7, "magnetic_order": "ferromagnetic, undecided"}, {"method": "revPBE", "program": "our DFT code", "values": {"volume": 21.6, "a": 6.611, "c": 7.907}, "minus_measured": {"volume": 0.99, "a": 0.066, "c": 0.211}, "volume_above_measured_percent": 4.8, "magnetic_order": "antiferromagnetic, undecided", "vCPU_hours": 0.44, "longest_run": "Our DFT code, revPBE single point with band energies (16 atoms, 108 k-points, bands at 134 k-points, spin-polarised): 29 s on 16 vCPUs (AMD EPYC)"}, {"method": "RPBE", "program": "our DFT code", "values": {"volume": 21.86, "a": 6.616, "c": 7.99}, "minus_measured": {"volume": 1.25, "a": 0.071, "c": 0.294}, "volume_above_measured_percent": 6.1, "magnetic_order": "ferromagnetic, undecided", "vCPU_hours": 0.27, "longest_run": "Our DFT code, RPBE single point with band energies (8 atoms, 6×6×6 k-mesh, bands at 27 k-points, spin-polarised): 32 s on 4 vCPUs (AMD EPYC)"}], "GGAs with dispersion forces": [{"method": "BEEF-vdW", "program": "VASP 6.6.1", "values": {"volume": 21.26, "a": 6.549, "c": 7.931}, "minus_measured": {"volume": 0.65, "a": 0.004, "c": 0.235}, "volume_above_measured_percent": 3.2, "magnetic_order": "ferromagnetic, undecided"}, {"method": "optB86b-vdW", "program": "VASP 6.6.1", "values": {"volume": 20.13, "a": 6.526, "c": 7.562}, "minus_measured": {"volume": -0.48, "a": -0.019, "c": -0.134}, "volume_above_measured_percent": -2.3, "magnetic_order": "ferromagnetic, undecided"}, {"method": "optB88-vdW", "program": "VASP 6.6.1", "values": {"volume": 20.46, "a": 6.532, "c": 7.673}, "minus_measured": {"volume": -0.15, "a": -0.013, "c": -0.023}, "volume_above_measured_percent": -0.7, "magnetic_order": "ferromagnetic, undecided"}, {"method": "PBE+D3", "program": "our DFT code", "values": {"volume": 19.65, "a": 6.468, "c": 7.518}, "minus_measured": {"volume": -0.96, "a": -0.077, "c": -0.178}, "volume_above_measured_percent": -4.6, "magnetic_order": "antiferromagnetic, undecided", "vCPU_hours": 0.72, "longest_run": "Our DFT code, PBE+D3 single point with band energies (16 atoms, 288 k-points, bands at 149 k-points, spin-polarised): 72 s on 16 vCPUs (Intel Xeon)", "notes_on_the_results": {"notes": ["The least direct gap is 0.17 eV. That is in the zone of the magnetic cell, which is twice as large as the crystal's primitive cell and folds its bands. But PBE puts europium's filled 4f states too high, so the real gap may be much wider."]}}, {"method": "rev-vdW-DF2", "program": "VASP 6.6.1", "values": {"volume": 20.19, "a": 6.524, "c": 7.589}, "minus_measured": {"volume": -0.42, "a": -0.021, "c": -0.107}, "volume_above_measured_percent": -2.0, "magnetic_order": "ferromagnetic, undecided"}, {"method": "revPBE+D3", "program": "our DFT code", "values": {"volume": 19.31, "a": 6.449, "c": 7.428}, "minus_measured": {"volume": -1.3, "a": -0.096, "c": -0.268}, "volume_above_measured_percent": -6.3, "magnetic_order": "antiferromagnetic, undecided", "vCPU_hours": 0.94, "longest_run": "Our DFT code, revPBE+D3 single point (32 atoms, 144 k-points, spin-polarised): 55 s on 16 vCPUs (Intel Xeon)"}, {"method": "rVV10", "program": "VASP 6.6.1", "values": {"volume": 20.66, "a": 6.551, "c": 7.702}, "minus_measured": {"volume": 0.05, "a": 0.006, "c": 0.006}, "volume_above_measured_percent": 0.3, "magnetic_order": "ferromagnetic, undecided"}, {"method": "vdW-DF-cx", "program": "VASP 6.6.1", "values": {"volume": 19.92, "a": 6.526, "c": 7.486}, "minus_measured": {"volume": -0.69, "a": -0.019, "c": -0.21}, "volume_above_measured_percent": -3.3, "magnetic_order": "ferromagnetic, undecided"}, {"method": "vdW-DF2", "program": "VASP 6.6.1", "values": {"volume": 22.15, "a": 6.619, "c": 8.089}, "minus_measured": {"volume": 1.54, "a": 0.074, "c": 0.393}, "volume_above_measured_percent": 7.5, "magnetic_order": "ferromagnetic, undecided"}, {"method": "vdW-DF3-opt2", "program": "VASP 6.6.1", "values": {"volume": 20.04, "a": 6.512, "c": 7.563}, "minus_measured": {"volume": -0.57, "a": -0.033, "c": -0.133}, "volume_above_measured_percent": -2.7, "magnetic_order": "ferromagnetic, undecided"}], "meta-GGAs": [{"method": "LAK", "program": "VASP 6.6.1", "values": {"volume": 21.21, "a": 6.55, "c": 7.909}, "minus_measured": {"volume": 0.6, "a": 0.005, "c": 0.213}, "volume_above_measured_percent": 2.9, "magnetic_order": "ferromagnetic, undecided"}, {"method": "r²SCAN", "program": "our DFT code", "values": {"volume": 20.55, "a": 6.539, "c": 7.691}, "minus_measured": {"volume": -0.06, "a": -0.006, "c": -0.005}, "volume_above_measured_percent": -0.3, "magnetic_order": "antiferromagnetic, undecided", "vCPU_hours": 0.44, "longest_run": "Our DFT code, r²SCAN single point (16 atoms, 108 k-points, spin-polarised): 52 s on 4 vCPUs (AMD EPYC)", "notes_on_the_results": {"notes": ["The least direct gap is 0.39 eV. That is in the zone of the magnetic cell, which is twice as large as the crystal's primitive cell and folds its bands. But r²SCAN puts europium's filled 4f states too high, so the real gap may be much wider."]}}, {"method": "r²SCAN", "program": "VASP 6.6.1", "values": {"volume": 20.52, "a": 6.534, "c": 7.691}, "minus_measured": {"volume": -0.09, "a": -0.011, "c": -0.005}, "volume_above_measured_percent": -0.4, "magnetic_order": "ferromagnetic, undecided"}, {"method": "r²SCAN", "program": "ABINIT 10.8.3", "values": {"volume": 20.47, "a": 6.534, "c": 7.672}, "minus_measured": {"volume": -0.14, "a": -0.011, "c": -0.024}, "volume_above_measured_percent": -0.7, "magnetic_order": "ferromagnetic, undecided"}, {"method": "r²SCAN+D3", "program": "our DFT code", "values": {"volume": 20.06, "a": 6.498, "c": 7.601}, "minus_measured": {"volume": -0.55, "a": -0.047, "c": -0.095}, "volume_above_measured_percent": -2.6, "magnetic_order": "antiferromagnetic, undecided", "vCPU_hours": 0.41, "longest_run": "Our DFT code, r²SCAN+D3 single point (16 atoms, 48 k-points, spin-polarised, light settings): 32 s on 4 vCPUs (AMD EPYC)", "notes_on_the_results": {"notes": ["The least direct gap is 0.36 eV. That is in the zone of the magnetic cell, which is twice as large as the crystal's primitive cell and folds its bands. But r²SCAN puts europium's filled 4f states too high, so the real gap may be much wider."]}}, {"method": "r²SCAN+D4", "program": "our DFT code", "values": {"volume": 20.26, "a": 6.514, "c": 7.64}, "minus_measured": {"volume": -0.35, "a": -0.031, "c": -0.056}, "volume_above_measured_percent": -1.7, "magnetic_order": "antiferromagnetic, undecided", "vCPU_hours": 0.41, "longest_run": "Our DFT code, r²SCAN+D4 single point (8 atoms, 256 k-points, spin-polarised): 38 s on 4 vCPUs (AMD EPYC)", "notes_on_the_results": {"notes": ["The least direct gap is 0.37 eV. That is in the zone of the magnetic cell, which is twice as large as the crystal's primitive cell and folds its bands. But r²SCAN puts europium's filled 4f states too high, so the real gap may be much wider."]}}, {"method": "r²SCAN+rVV10", "program": "our DFT code", "values": {"volume": 20.2, "a": 6.515, "c": 7.613}, "minus_measured": {"volume": -0.41, "a": -0.03, "c": -0.083}, "volume_above_measured_percent": -2.0, "magnetic_order": "antiferromagnetic, undecided", "vCPU_hours": 0.43, "longest_run": "Our DFT code, r²SCAN+rVV10 single point with band energies (16 atoms, 128 k-points, bands at 58 k-points, spin-polarised): 28 s on 16 vCPUs (Intel Xeon)", "notes_on_the_results": {"notes": ["The least direct gap is 0.34 eV. That is in the zone of the magnetic cell, which is twice as large as the crystal's primitive cell and folds its bands. But r²SCAN puts europium's filled 4f states too high, so the real gap may be much wider."]}}], "hybrid functionals": [{"method": "B3LYP", "program": "our DFT code", "values": {"volume": 21.77, "a": 6.561, "c": 8.091}, "minus_measured": {"volume": 1.16, "a": 0.016, "c": 0.395}, "volume_above_measured_percent": 5.6, "magnetic_order": "antiferromagnetic, undecided", "vCPU_hours": 3.7, "longest_run": "Our DFT code, B3LYP single point (16 atoms, 32 k-points, spin-polarised): 3.8 min on 16 vCPUs (Intel Xeon)"}, {"method": "HSE06", "program": "our DFT code", "values": {"volume": 20.78, "a": 6.538, "c": 7.78}, "minus_measured": {"volume": 0.17, "a": -0.007, "c": 0.084}, "volume_above_measured_percent": 0.9, "magnetic_order": "antiferromagnetic, undecided", "vCPU_hours": 2.8, "longest_run": "Our DFT code, HSE06 single point (16 atoms, 32 k-points, spin-polarised): 3.8 min on 16 vCPUs (Intel Xeon)"}, {"method": "HSE06+D3", "program": "our DFT code", "values": {"volume": 19.51, "a": 6.432, "c": 7.545}, "minus_measured": {"volume": -1.1, "a": -0.113, "c": -0.151}, "volume_above_measured_percent": -5.3, "magnetic_order": "antiferromagnetic, undecided", "vCPU_hours": 2.8, "longest_run": "Our DFT code, HSE06+D3 relaxation (16 atoms, 32 k-points, spin-polarised, 5 steps): 2.8 min on 16 vCPUs (Intel Xeon)"}, {"method": "HSEsol", "program": "our DFT code", "values": {"volume": 20.05, "a": 6.491, "c": 7.614}, "minus_measured": {"volume": -0.56, "a": -0.054, "c": -0.082}, "volume_above_measured_percent": -2.7, "magnetic_order": "antiferromagnetic, undecided", "vCPU_hours": 6.9, "longest_run": "Our DFT code, HSEsol relaxation (16 atoms, 32 k-points, spin-polarised, 4 steps): 12 min on 16 vCPUs (Intel Xeon)"}, {"method": "PBE0", "program": "our DFT code", "values": {"volume": 20.75, "a": 6.535, "c": 7.774}, "minus_measured": {"volume": 0.14, "a": -0.01, "c": 0.078}, "volume_above_measured_percent": 0.7, "magnetic_order": "antiferromagnetic, undecided", "vCPU_hours": 3.1, "longest_run": "Our DFT code, PBE0 single point (16 atoms, 32 k-points, spin-polarised): 4.3 min on 16 vCPUs (Intel Xeon)"}, {"method": "r²SCAN0", "program": "our DFT code", "values": {"volume": 20.65, "a": 6.533, "c": 7.741}, "minus_measured": {"volume": 0.04, "a": -0.012, "c": 0.045}, "volume_above_measured_percent": 0.2, "magnetic_order": "antiferromagnetic", "vCPU_hours": 3.2, "longest_run": "Our DFT code, r²SCAN0 single point (16 atoms, 32 k-points, spin-polarised): 3.9 min on 16 vCPUs (Intel Xeon)"}, {"method": "r²SCANh", "program": "our DFT code", "values": {"volume": 20.61, "a": 6.537, "c": 7.719}, "minus_measured": {"volume": 0.0, "a": -0.008, "c": 0.023}, "volume_above_measured_percent": 0.0, "magnetic_order": "antiferromagnetic", "vCPU_hours": 2.3, "longest_run": "Our DFT code, r²SCANh single point (16 atoms, 32 k-points, spin-polarised): 1.7 min on 16 vCPUs (AMD EPYC)"}]}, "without_a_value": [{"methods": ["SCAN in VASP"], "why": "Our set-up doesn't run it."}, {"methods": ["revTPSS in VASP"], "why": "Our set-up doesn't run it."}, {"methods": ["MS2 in VASP"], "why": "Our set-up doesn't run it."}, {"methods": ["r²SCAN-L in VASP"], "why": "Our set-up doesn't run it."}, {"methods": ["OFR2 in VASP"], "why": "Our set-up doesn't run it."}]}